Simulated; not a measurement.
{"formula": "Rb(H2SeO3)(HSeO3)", "space_group": "P2_12_12_1", "property": "cell", "units": {"volume": "Å³ per atom", "a": "Å", "b": "Å", "c": "Å"}, "notes": ["The measured volume is a single paper's, mostly at room temperature, and other papers' can differ from it by 1 or 2%.", "A calculated cell leaves out zero-point and thermal expansion, unless its method names them.", "The starting structure is a measured one from the Crystallography Open Database, with 48 atoms in the primitive cell.", "A method without structure_from relaxed the crystal itself. Its time sums all of its runs on this crystal, with any search of magnetic orders. A method with structure_from starts from that ground state, whose runs its time leaves out, and so does one with relaxed_again_from, which then relaxes the crystal by its own method. Runs on elements and free atoms, which many crystals share, are mostly left out too. Machines differ, so like runs' times can differ severalfold. K-points are counted before symmetry."], "measured": [{"quantity": "volume", "value": 13.74, "conditions": "at an unlisted temperature", "source": "Kristallografiya 22, 69, 1977; COD 1530500"}, {"quantity": "a", "value": 5.899, "conditions": "at an unlisted temperature", "source": "Kristallografiya 22, 69, 1977; COD 1530500"}, {"quantity": "b", "value": 6.243, "conditions": "at an unlisted temperature", "source": "Kristallografiya 22, 69, 1977; COD 1530500"}, {"quantity": "c", "value": 17.909, "conditions": "at an unlisted temperature", "source": "Kristallografiya 22, 69, 1977; COD 1530500"}], "calculated": {"the local density approximation": [{"method": "LDA", "program": "our DFT code", "values": {"volume": 12.38, "a": 5.767, "b": 5.973, "c": 17.25}, "minus_measured": {"volume": -1.36, "a": -0.132, "b": -0.27, "c": -0.659}, "volume_above_measured_percent": -9.9, "vCPU_hours": 0.83, "longest_run": "Our DFT code, LDA relaxation (48 atoms, 18 k-points, 12 steps): 48 s on 16 vCPUs (AMD EPYC)"}], "GGAs": [{"method": "AM05", "program": "VASP 6.6.1", "values": {"volume": 14.81, "a": 6.046, "b": 6.464, "c": 18.186}, "minus_measured": {"volume": 1.07, "a": 0.147, "b": 0.221, "c": 0.277}, "volume_above_measured_percent": 7.8}, {"method": "BLYP", "program": "our DFT code", "values": {"volume": 16.36, "a": 6.207, "b": 6.785, "c": 18.646}, "minus_measured": {"volume": 2.62, "a": 0.308, "b": 0.542, "c": 0.737}, "volume_above_measured_percent": 19.1, "vCPU_hours": 1.2, "longest_run": "Our DFT code, BLYP relaxation (48 atoms, 18 k-points, 14 steps): 85 s on 16 vCPUs (Intel Xeon)"}, {"method": "PBE", "program": "VASP 6.6.1", "values": {"volume": 15.29, "a": 6.096, "b": 6.57, "c": 18.323}, "minus_measured": {"volume": 1.55, "a": 0.197, "b": 0.327, "c": 0.414}, "volume_above_measured_percent": 11.3}, {"method": "PBE", "program": "our DFT code", "values": {"volume": 15.26, "a": 6.092, "b": 6.568, "c": 18.302}, "minus_measured": {"volume": 1.52, "a": 0.193, "b": 0.325, "c": 0.393}, "volume_above_measured_percent": 11.0, "vCPU_hours": 0.83, "longest_run": "Our DFT code, PBE relaxation (48 atoms, 18 k-points, 12 steps): 76 s on 16 vCPUs (Intel Xeon)"}, {"method": "PBEsol", "program": "our DFT code", "values": {"volume": 13.71, "a": 5.918, "b": 6.255, "c": 17.774}, "minus_measured": {"volume": -0.03, "a": 0.019, "b": 0.012, "c": -0.135}, "volume_above_measured_percent": -0.2, "vCPU_hours": 0.86, "longest_run": "Our DFT code, PBEsol single point with band energies (48 atoms, 18 k-points, bands at 49 k-points): 80 s on 16 vCPUs (Intel Xeon)"}, {"method": "PBEsol", "program": "VASP 6.6.1", "values": {"volume": 13.68, "a": 5.915, "b": 6.256, "c": 17.748}, "minus_measured": {"volume": -0.06, "a": 0.016, "b": 0.013, "c": -0.161}, "volume_above_measured_percent": -0.4}, {"method": "revPBE", "program": "our DFT code", "values": {"volume": 17.41, "a": 6.342, "b": 6.847, "c": 19.246}, "minus_measured": {"volume": 3.67, "a": 0.443, "b": 0.604, "c": 1.337}, "volume_above_measured_percent": 26.7, "vCPU_hours": 1.2, "longest_run": "Our DFT code, revPBE relaxation (48 atoms, 12 k-points, 9 steps): 69 s on 16 vCPUs (Intel Xeon)"}, {"method": "RPBE", "program": "our DFT code", "values": {"volume": 17.68, "a": 6.363, "b": 6.928, "c": 19.246}, "minus_measured": {"volume": 3.94, "a": 0.464, "b": 0.685, "c": 1.337}, "volume_above_measured_percent": 28.6, "vCPU_hours": 1.5, "longest_run": "Our DFT code, RPBE single point with band energies (48 atoms, 12 k-points, bands at 34 k-points): 93 s on 16 vCPUs (AMD EPYC)"}], "GGAs with dispersion forces": [{"method": "BEEF-vdW", "program": "VASP 6.6.1", "values": {"volume": 15.68, "a": 6.13, "b": 6.66, "c": 18.434}, "minus_measured": {"volume": 1.94, "a": 0.231, "b": 0.417, "c": 0.525}, "volume_above_measured_percent": 14.1}, {"method": "optB86b-vdW", "program": "VASP 6.6.1", "values": {"volume": 13.54, "a": 5.915, "b": 6.178, "c": 17.782}, "minus_measured": {"volume": -0.2, "a": 0.016, "b": -0.065, "c": -0.127}, "volume_above_measured_percent": -1.5}, {"method": "optB88-vdW", "program": "VASP 6.6.1", "values": {"volume": 13.64, "a": 5.922, "b": 6.215, "c": 17.794}, "minus_measured": {"volume": -0.1, "a": 0.023, "b": -0.028, "c": -0.115}, "volume_above_measured_percent": -0.7}, {"method": "PBE+D3", "program": "our DFT code", "values": {"volume": 13.96, "a": 5.953, "b": 6.3, "c": 17.872}, "minus_measured": {"volume": 0.22, "a": 0.054, "b": 0.057, "c": -0.037}, "volume_above_measured_percent": 1.6, "vCPU_hours": 1.1, "longest_run": "Our DFT code, PBE+D3 single point with band energies (48 atoms, 18 k-points, bands at 49 k-points): 86 s on 16 vCPUs (Intel Xeon)"}, {"method": "rev-vdW-DF2", "program": "VASP 6.6.1", "values": {"volume": 13.66, "a": 5.918, "b": 6.229, "c": 17.784}, "minus_measured": {"volume": -0.08, "a": 0.019, "b": -0.014, "c": -0.125}, "volume_above_measured_percent": -0.6}, {"method": "revPBE+D3", "program": "our DFT code", "values": {"volume": 14.2, "a": 5.993, "b": 6.333, "c": 17.959}, "minus_measured": {"volume": 0.46, "a": 0.094, "b": 0.09, "c": 0.05}, "volume_above_measured_percent": 3.3, "vCPU_hours": 1.1, "longest_run": "Our DFT code, revPBE+D3 single point with band energies (48 atoms, 18 k-points, bands at 50 k-points): 88 s on 16 vCPUs (Intel Xeon)"}, {"method": "rVV10", "program": "VASP 6.6.1", "values": {"volume": 13.73, "a": 5.926, "b": 6.246, "c": 17.797}, "minus_measured": {"volume": -0.01, "a": 0.027, "b": 0.003, "c": -0.112}, "volume_above_measured_percent": -0.1}, {"method": "vdW-DF-cx", "program": "VASP 6.6.1", "values": {"volume": 13.68, "a": 5.932, "b": 6.212, "c": 17.814}, "minus_measured": {"volume": -0.06, "a": 0.033, "b": -0.031, "c": -0.095}, "volume_above_measured_percent": -0.5}, {"method": "vdW-DF2", "program": "VASP 6.6.1", "values": {"volume": 14.77, "a": 6.037, "b": 6.475, "c": 18.132}, "minus_measured": {"volume": 1.03, "a": 0.138, "b": 0.232, "c": 0.223}, "volume_above_measured_percent": 7.5}, {"method": "vdW-DF3-opt2", "program": "VASP 6.6.1", "values": {"volume": 13.4, "a": 5.892, "b": 6.166, "c": 17.707}, "minus_measured": {"volume": -0.34, "a": -0.007, "b": -0.077, "c": -0.202}, "volume_above_measured_percent": -2.5}], "meta-GGAs": [{"method": "LAK", "program": "VASP 6.6.1", "values": {"volume": 13.72, "a": 5.907, "b": 6.279, "c": 17.751}, "minus_measured": {"volume": -0.02, "a": 0.008, "b": 0.036, "c": -0.158}, "volume_above_measured_percent": -0.2}, {"method": "MS2", "program": "VASP 6.6.1", "values": {"volume": 14.22, "a": 5.961, "b": 6.414, "c": 17.855}, "minus_measured": {"volume": 0.48, "a": 0.062, "b": 0.171, "c": -0.054}, "volume_above_measured_percent": 3.5}, {"method": "revTPSS", "program": "VASP 6.6.1", "values": {"volume": 14.94, "a": 6.055, "b": 6.526, "c": 18.144}, "minus_measured": {"volume": 1.2, "a": 0.156, "b": 0.283, "c": 0.235}, "volume_above_measured_percent": 8.7}, {"method": "r²SCAN", "program": "our DFT code", "values": {"volume": 13.84, "a": 5.941, "b": 6.268, "c": 17.84}, "minus_measured": {"volume": 0.1, "a": 0.042, "b": 0.025, "c": -0.069}, "volume_above_measured_percent": 0.7, "vCPU_hours": 1.1, "longest_run": "Our DFT code, r²SCAN single point with band energies (48 atoms, 18 k-points, bands at 49 k-points): 57 s on 16 vCPUs (Intel Xeon)"}, {"method": "r²SCAN+D3", "program": "our DFT code", "values": {"volume": 13.4, "a": 5.896, "b": 6.163, "c": 17.697}, "minus_measured": {"volume": -0.34, "a": -0.003, "b": -0.08, "c": -0.212}, "volume_above_measured_percent": -2.5, "vCPU_hours": 1.3, "longest_run": "Our DFT code, r²SCAN+D3 single point with band energies (48 atoms, 18 k-points, bands at 49 k-points): 77 s on 16 vCPUs (AMD EPYC)"}, {"method": "r²SCAN+D4", "program": "our DFT code", "values": {"volume": 13.48, "a": 5.902, "b": 6.183, "c": 17.728}, "minus_measured": {"volume": -0.26, "a": 0.003, "b": -0.06, "c": -0.181}, "volume_above_measured_percent": -1.9, "vCPU_hours": 1.4, "longest_run": "Our DFT code, r²SCAN+D4 single point with band energies (48 atoms, 18 k-points, bands at 49 k-points): 78 s on 16 vCPUs (AMD EPYC)"}, {"method": "r²SCAN+rVV10", "program": "our DFT code", "values": {"volume": 13.21, "a": 5.874, "b": 6.111, "c": 17.658}, "minus_measured": {"volume": -0.53, "a": -0.025, "b": -0.132, "c": -0.251}, "volume_above_measured_percent": -3.9, "vCPU_hours": 0.97, "longest_run": "Our DFT code, r²SCAN+rVV10 single point with band energies (48 atoms, 18 k-points, bands at 49 k-points): 45 s on 16 vCPUs (AMD EPYC)"}], "hybrid functionals": [{"method": "B3LYP", "program": "our DFT code", "values": {"volume": 15.42, "a": 6.109, "b": 6.625, "c": 18.287}, "minus_measured": {"volume": 1.68, "a": 0.21, "b": 0.382, "c": 0.378}, "volume_above_measured_percent": 12.2, "vCPU_hours": 3.1, "longest_run": "Our DFT code, B3LYP relaxation (48 atoms, 9 k-points, 11 steps): 5.2 min on 16 vCPUs (AMD EPYC)"}, {"method": "HSE06", "program": "our DFT code", "values": {"volume": 14.71, "a": 6.034, "b": 6.475, "c": 18.075}, "minus_measured": {"volume": 0.97, "a": 0.135, "b": 0.232, "c": 0.166}, "volume_above_measured_percent": 7.1, "vCPU_hours": 2.5, "longest_run": "Our DFT code, HSE06 relaxation (48 atoms, 9 k-points, 10 steps): 3.0 min on 16 vCPUs (Intel Xeon)"}, {"method": "HSE06+D3", "program": "our DFT code", "values": {"volume": 13.47, "a": 5.891, "b": 6.22, "c": 17.646}, "minus_measured": {"volume": -0.27, "a": -0.008, "b": -0.023, "c": -0.263}, "volume_above_measured_percent": -2.0, "vCPU_hours": 2.3, "longest_run": "Our DFT code, HSE06 single point with band energies (48 atoms, 12 k-points, bands at 2 k-points): 1.8 min on 32 vCPUs (Intel Xeon)"}, {"method": "HSEsol", "program": "our DFT code", "values": {"volume": 13.6, "a": 5.906, "b": 6.254, "c": 17.674}, "minus_measured": {"volume": -0.14, "a": 0.007, "b": 0.011, "c": -0.235}, "volume_above_measured_percent": -1.0, "vCPU_hours": 7.2, "longest_run": "Our DFT code, HSEsol relaxation (48 atoms, 9 k-points, 10 steps): 17 min on 16 vCPUs (AMD EPYC)"}, {"method": "PBE0", "program": "our DFT code", "values": {"volume": 14.67, "a": 6.029, "b": 6.462, "c": 18.08}, "minus_measured": {"volume": 0.93, "a": 0.13, "b": 0.219, "c": 0.171}, "volume_above_measured_percent": 6.8, "vCPU_hours": 4.3, "longest_run": "Our DFT code, PBE0 relaxation (48 atoms, 9 k-points, 12 steps): 7.1 min on 16 vCPUs (AMD EPYC)"}, {"method": "r²SCAN0", "program": "our DFT code", "values": {"volume": 13.72, "a": 5.919, "b": 6.267, "c": 17.751}, "minus_measured": {"volume": -0.02, "a": 0.02, "b": 0.024, "c": -0.158}, "volume_above_measured_percent": -0.2, "vCPU_hours": 2.7, "longest_run": "Our DFT code, r²SCAN0 relaxation (48 atoms, 9 k-points, 9 steps): 3.1 min on 16 vCPUs (AMD EPYC)"}, {"method": "r²SCANh", "program": "our DFT code", "values": {"volume": 13.79, "a": 5.932, "b": 6.267, "c": 17.802}, "minus_measured": {"volume": 0.05, "a": 0.033, "b": 0.024, "c": -0.107}, "volume_above_measured_percent": 0.4, "vCPU_hours": 3.1, "longest_run": "Our DFT code, r²SCANh relaxation (48 atoms, 9 k-points, 8 steps): 3.5 min on 16 vCPUs (AMD EPYC)"}]}, "without_a_value": [{"methods": ["HSE06 in VASP", "r²SCAN in VASP"], "why": "It gave no result. The electrons did not reach self-consistency."}, {"methods": ["r²SCAN in ABINIT"]}, {"methods": ["SCAN in VASP"], "why": "Our set-up doesn't run it."}, {"methods": ["r²SCAN-L in VASP"], "why": "Our set-up doesn't run it."}, {"methods": ["OFR2 in VASP"], "why": "Our set-up doesn't run it."}]}